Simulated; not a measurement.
{"formula": "Lu2O3", "space_group": "Ia-3", "property": "cell", "units": {"volume": "Å³ per atom", "a": "Å"}, "notes": ["The measured volume is a single paper's, mostly at room temperature, and other papers' can differ from it by 1 or 2%.", "A calculated cell leaves out zero-point and thermal expansion, unless its method names them.", "A method without structure_from relaxed the crystal itself. Its time sums all of its runs on this crystal, with any search of magnetic orders. A method with structure_from starts from that ground state, whose runs its time leaves out, and so does one with relaxed_again_from, which then relaxes the crystal by its own method. Runs on elements and free atoms, which many crystals share, are mostly left out too. Machines differ, so like runs' times can differ severalfold. K-points are counted before symmetry."], "measured": [{"quantity": "volume", "value": 14.04, "conditions": "at an unlisted temperature", "source": "Bommer, Zeitschrift für anorganische und allgemeine Chemie 241, 273, 1939; COD 1537844", "remark": "Cells that old were often given in kX units, and so may be 0.2% too short."}, {"quantity": "a", "value": 10.396, "conditions": "at an unlisted temperature", "source": "Bommer, Zeitschrift für anorganische und allgemeine Chemie 241, 273, 1939; COD 1537844"}], "calculated": {"the local density approximation": [{"method": "LDA", "program": "our DFT code", "values": {"volume": 13.3, "a": 10.209}, "minus_measured": {"volume": -0.74, "a": -0.187}, "volume_above_measured_percent": -5.3, "vCPU_hours": 0.26, "longest_run": "Our DFT code, LDA single point with band energies (40 atoms, 3×3×3 k-mesh, bands at 25 k-points): 27 s on 16 vCPUs (AMD EPYC)"}], "GGAs": [{"method": "AM05", "program": "VASP 6.6.1", "values": {"volume": 13.9, "a": 10.361}, "minus_measured": {"volume": -0.14, "a": -0.035}, "volume_above_measured_percent": -1.0}, {"method": "BLYP", "program": "our DFT code", "values": {"volume": 14.63, "a": 10.54}, "minus_measured": {"volume": 0.59, "a": 0.144}, "volume_above_measured_percent": 4.2, "vCPU_hours": 0.23, "longest_run": "Our DFT code, BLYP single point (40 atoms, 3×3×3 k-mesh, spin-polarised): 32 s on 4 vCPUs (AMD EPYC)"}, {"method": "PBE", "program": "our DFT code", "values": {"volume": 14.24, "a": 10.443}, "minus_measured": {"volume": 0.2, "a": 0.047}, "volume_above_measured_percent": 1.4, "vCPU_hours": 0.32, "longest_run": "Our DFT code, PBE single point with band energies (40 atoms, 3×3×3 k-mesh, bands at 25 k-points): 38 s on 16 vCPUs (AMD EPYC)"}, {"method": "PBEsol", "program": "our DFT code", "values": {"volume": 13.72, "a": 10.315}, "minus_measured": {"volume": -0.32, "a": -0.081}, "volume_above_measured_percent": -2.3, "vCPU_hours": 0.22, "longest_run": "Our DFT code, PBEsol single point (40 atoms, 3×3×3 k-mesh, spin-polarised): 31 s on 4 vCPUs (AMD EPYC)"}, {"method": "revPBE", "program": "our DFT code", "values": {"volume": 14.53, "a": 10.514}, "minus_measured": {"volume": 0.49, "a": 0.118}, "volume_above_measured_percent": 3.4, "vCPU_hours": 0.27, "longest_run": "Our DFT code, revPBE single point (40 atoms, 3×3×3 k-mesh, spin-polarised): 32 s on 4 vCPUs (AMD EPYC)"}, {"method": "RPBE", "program": "our DFT code", "values": {"volume": 14.63, "a": 10.54}, "minus_measured": {"volume": 0.59, "a": 0.144}, "volume_above_measured_percent": 4.2, "vCPU_hours": 0.32, "longest_run": "Our DFT code, RPBE single point with band energies (40 atoms, 3×3×3 k-mesh, bands at 25 k-points): 38 s on 16 vCPUs (AMD EPYC)"}, {"method": "PBEsol, at 300 K with vibrations, on the crystal relaxed again in that", "program": "Our DFT code; the learned potential PET-MAD; the learned potential PET-OMat", "relaxed_again_from": "r²SCAN", "calculation": "quasi-harmonic phonons", "notes": ["Learned potentials only chose its wavevectors and screened its stability."], "values": {"volume": 13.84}, "details": {"volume": "and 13.72 without them"}, "minus_measured": {"volume": -0.2}, "vCPU_hours": 4.0, "longest_run": "Our DFT code, PBEsol single point (80 atoms, 12 k-points): 59 s on 16 vCPUs (Intel Xeon)"}], "GGAs with dispersion forces": [{"method": "BEEF-vdW", "program": "VASP 6.6.1", "values": {"volume": 14.47, "a": 10.5}, "minus_measured": {"volume": 0.43, "a": 0.104}, "volume_above_measured_percent": 3.0}, {"method": "optB86b-vdW", "program": "VASP 6.6.1", "values": {"volume": 13.99, "a": 10.382}, "minus_measured": {"volume": -0.05, "a": -0.014}, "volume_above_measured_percent": -0.4}, {"method": "optB88-vdW", "program": "VASP 6.6.1", "values": {"volume": 14.14, "a": 10.419}, "minus_measured": {"volume": 0.1, "a": 0.023}, "volume_above_measured_percent": 0.7}, {"method": "PBE+D3", "program": "our DFT code", "values": {"volume": 13.99, "a": 10.382}, "minus_measured": {"volume": -0.05, "a": -0.014}, "volume_above_measured_percent": -0.4, "vCPU_hours": 0.31, "longest_run": "Our DFT code, PBE+D3 single point with band energies (40 atoms, 3×3×3 k-mesh, bands at 25 k-points): 32 s on 16 vCPUs (AMD EPYC)"}, {"method": "rev-vdW-DF2", "program": "VASP 6.6.1", "values": {"volume": 13.9, "a": 10.361}, "minus_measured": {"volume": -0.14, "a": -0.035}, "volume_above_measured_percent": -1.0}, {"method": "revPBE+D3", "program": "our DFT code", "values": {"volume": 14.04, "a": 10.394}, "minus_measured": {"volume": 0.0, "a": -0.002}, "volume_above_measured_percent": -0.1, "vCPU_hours": 0.23, "longest_run": "Our DFT code, revPBE+D3 single point (40 atoms, 3×3×3 k-mesh, spin-polarised): 32 s on 4 vCPUs (AMD EPYC)"}, {"method": "rVV10", "program": "VASP 6.6.1", "values": {"volume": 14.44, "a": 10.492}, "minus_measured": {"volume": 0.4, "a": 0.096}, "volume_above_measured_percent": 2.8}, {"method": "vdW-DF-cx", "program": "VASP 6.6.1", "values": {"volume": 13.76, "a": 10.326}, "minus_measured": {"volume": -0.28, "a": -0.07}, "volume_above_measured_percent": -2.0}, {"method": "vdW-DF2", "program": "VASP 6.6.1", "values": {"volume": 14.97, "a": 10.618}, "minus_measured": {"volume": 0.93, "a": 0.222}, "volume_above_measured_percent": 6.6}, {"method": "vdW-DF3-opt2", "program": "VASP 6.6.1", "values": {"volume": 13.98, "a": 10.379}, "minus_measured": {"volume": -0.06, "a": -0.017}, "volume_above_measured_percent": -0.5}], "meta-GGAs": [{"method": "LAK", "program": "VASP 6.6.1", "values": {"volume": 14.38, "a": 10.477}, "minus_measured": {"volume": 0.34, "a": 0.081}, "volume_above_measured_percent": 2.4}, {"method": "MS2", "program": "VASP 6.6.1", "values": {"volume": 13.88, "a": 10.355}, "minus_measured": {"volume": -0.16, "a": -0.041}, "volume_above_measured_percent": -1.2}, {"method": "r²SCAN", "program": "our DFT code", "values": {"volume": 13.89, "a": 10.358}, "minus_measured": {"volume": -0.15, "a": -0.038}, "volume_above_measured_percent": -1.1, "vCPU_hours": 0.36, "longest_run": "Our DFT code, r²SCAN single point with band energies (40 atoms, 3×3×3 k-mesh, bands at 25 k-points): 47 s on 16 vCPUs (AMD EPYC)"}, {"method": "r²SCAN", "program": "VASP 6.6.1", "values": {"volume": 14.02, "a": 10.39}, "minus_measured": {"volume": -0.02, "a": -0.006}, "volume_above_measured_percent": -0.2}, {"method": "r²SCAN+D3", "program": "our DFT code", "values": {"volume": 13.78, "a": 10.332}, "minus_measured": {"volume": -0.26, "a": -0.064}, "volume_above_measured_percent": -1.9, "vCPU_hours": 0.23, "longest_run": "Our DFT code, r²SCAN+D3 single point (40 atoms, 3×3×3 k-mesh, spin-polarised): 38 s on 4 vCPUs (AMD EPYC)"}, {"method": "r²SCAN+D4", "program": "our DFT code", "values": {"volume": 13.81, "a": 10.338}, "minus_measured": {"volume": -0.23, "a": -0.058}, "volume_above_measured_percent": -1.7, "vCPU_hours": 0.25, "longest_run": "Our DFT code, r²SCAN+D4 single point (40 atoms, 3×3×3 k-mesh, spin-polarised): 38 s on 4 vCPUs (AMD EPYC)"}, {"method": "r²SCAN+rVV10", "program": "our DFT code", "values": {"volume": 13.77, "a": 10.328}, "minus_measured": {"volume": -0.27, "a": -0.068}, "volume_above_measured_percent": -2.0, "vCPU_hours": 0.33, "longest_run": "Our DFT code, r²SCAN+rVV10 single point (40 atoms, 5×5×5 k-mesh): 30 s on 16 vCPUs (AMD EPYC)"}, {"method": "SCAN", "program": "VASP 6.6.1", "values": {"volume": 13.84, "a": 10.345}, "minus_measured": {"volume": -0.2, "a": -0.051}, "volume_above_measured_percent": -1.5}, {"method": "r²SCAN, at 300 K with vibrations", "program": "Our DFT code; the learned potential PET-MAD; the learned potential PET-OMat", "structure_from": "r²SCAN", "calculation": "quasi-harmonic phonons", "notes": ["Learned potentials only chose its wavevectors and screened its stability."], "values": {"volume": 14.02}, "details": {"volume": "and 13.89 without them"}, "minus_measured": {"volume": -0.02}, "vCPU_hours": 5.0, "longest_run": "Our DFT code, r²SCAN single point (80 atoms, 12 k-points): 72 s on 16 vCPUs (Intel Xeon)"}], "hybrid functionals": [{"method": "B3LYP", "program": "our DFT code", "values": {"volume": 14.36, "a": 10.472}, "minus_measured": {"volume": 0.32, "a": 0.076}, "volume_above_measured_percent": 2.2, "vCPU_hours": 0.57, "longest_run": "Our DFT code, B3LYP relaxation (40 atoms, 2×2×2 k-mesh, 5 steps): 53 s on 16 vCPUs (AMD EPYC)"}, {"method": "HSE06", "program": "our DFT code", "values": {"volume": 14.03, "a": 10.392}, "minus_measured": {"volume": -0.01, "a": -0.004}, "volume_above_measured_percent": -0.1, "vCPU_hours": 0.77, "longest_run": "Our DFT code, HSE06 relaxation (40 atoms, 2×2×2 k-mesh, 5 steps): 52 s on 16 vCPUs (AMD EPYC)"}, {"method": "HSE06+D3", "program": "our DFT code", "values": {"volume": 13.72, "a": 10.315}, "minus_measured": {"volume": -0.32, "a": -0.081}, "volume_above_measured_percent": -2.3, "vCPU_hours": 1.1, "longest_run": "Our DFT code, HSE06+D3 relaxation (40 atoms, 2×2×2 k-mesh, 4 steps): 1.9 min on 16 vCPUs (AMD EPYC)"}, {"method": "HSEsol", "program": "our DFT code", "values": {"volume": 13.68, "a": 10.305}, "minus_measured": {"volume": -0.36, "a": -0.091}, "volume_above_measured_percent": -2.6, "vCPU_hours": 2.1, "longest_run": "Our DFT code, HSEsol relaxation (40 atoms, 2×2×2 k-mesh, 5 steps): 4.9 min on 16 vCPUs (AMD EPYC)"}, {"method": "PBE0", "program": "our DFT code", "values": {"volume": 14.03, "a": 10.393}, "minus_measured": {"volume": -0.01, "a": -0.003}, "volume_above_measured_percent": -0.1, "vCPU_hours": 0.61, "longest_run": "Our DFT code, PBE0 relaxation (40 atoms, 2×2×2 k-mesh, 5 steps): 57 s on 16 vCPUs (AMD EPYC)"}, {"method": "r²SCAN0", "program": "our DFT code", "values": {"volume": 13.86, "a": 10.349}, "minus_measured": {"volume": -0.18, "a": -0.047}, "volume_above_measured_percent": -1.3, "vCPU_hours": 1.2, "longest_run": "Our DFT code, r²SCAN0 relaxation (40 atoms, 2×2×2 k-mesh, 4 steps): 2.2 min on 16 vCPUs (AMD EPYC)"}, {"method": "r²SCANh", "program": "our DFT code", "values": {"volume": 13.88, "a": 10.355}, "minus_measured": {"volume": -0.16, "a": -0.041}, "volume_above_measured_percent": -1.2, "vCPU_hours": 0.88, "longest_run": "Our DFT code, r²SCANh relaxation (40 atoms, 2×2×2 k-mesh, 4 steps): 87 s on 16 vCPUs (AMD EPYC)"}]}, "without_a_value": [{"methods": ["revTPSS in VASP"], "why": "Our set-up doesn't run it."}, {"methods": ["OFR2 in VASP"], "why": "Our set-up doesn't run it."}, {"methods": ["AFQMC on the volume, on r²SCAN in our DFT code"], "why": "Our set-up doesn't run it: Its cell has over 168 electrons to be walked, which is too many for the memory that a run is given here."}], "notes_on_the_results": {"notes": ["The starting structure is a published one from the Crystallography Open Database, whose coordinates are uncertain, with 40 atoms in the primitive cell."]}}